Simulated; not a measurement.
{"formula": "CdCl2", "space_group": "R-3m", "property": "cell", "units": {"volume": "Å³ per atom", "a": "Å", "c": "Å"}, "notes": ["The measured volume is a single paper's, mostly at room temperature, and other papers' can differ from it by 1 or 2%.", "A calculated cell leaves out zero-point and thermal expansion, unless its method names them.", "The starting structure is a measured one from the Crystallography Open Database, with 3 atoms in the primitive cell.", "A method without structure_from relaxed the crystal itself. Its time sums all of its runs on this crystal, with any search of magnetic orders. A method with structure_from starts from that ground state, whose runs its time leaves out, and so does one with relaxed_again_from, which then relaxes the crystal by its own method. Runs on elements and free atoms, which many crystals share, are mostly left out too. Machines differ, so like runs' times can differ severalfold. K-points are counted before symmetry."], "caution": "Some of these results are doubtful; see the notes after them.", "measured": [{"quantity": "volume", "value": 24.94, "conditions": "at an unlisted temperature", "source": "Zeitschrift für Kristallographie 74, 546, 1930; COD 1011332", "remark": "Cells that old were often given in kX units, and so may be 0.2% too short."}, {"quantity": "a", "value": 3.853, "conditions": "at an unlisted temperature", "source": "Zeitschrift für Kristallographie 74, 546, 1930; COD 1011332"}, {"quantity": "c", "value": 17.458, "conditions": "at an unlisted temperature", "source": "Zeitschrift für Kristallographie 74, 546, 1930; COD 1011332"}], "calculated": {"learned potentials": [{"method": "MACE-MPA-0 (a learned potential that was trained on PBE), at its own relaxed structure and not DFT's", "program": "UPET 0.3.1; MACE 0.3.16; ASE 3.30", "calculation": "a look by learned potentials", "notes": ["If its parts are held together only weakly, the volume can be far off, since the energy then changes little with the gaps between them and no potential has dispersion."], "values": {"volume": 29.76}, "minus_measured": {"volume": 4.82}, "vCPU_hours": 0.32, "longest_run": "The learned potentials MACE-MPA-0, PET-MAD, PET-OMat and PET-OMATPES, relaxation in each (41 atoms): 91 s on 4 vCPUs (Intel Xeon)", "time_is_shared_with": ["PET-MAD", "PET-OMATPES"]}, {"method": "PET-MAD (a learned potential that was trained on r²SCAN), at its own relaxed structure and not DFT's", "program": "UPET 0.3.1; MACE 0.3.16; ASE 3.30", "calculation": "a look by learned potentials", "notes": ["If its parts are held together only weakly, the volume can be far off, since the energy then changes little with the gaps between them and no potential has dispersion."], "values": {"volume": 25.84}, "minus_measured": {"volume": 0.9}, "vCPU_hours": 0.32, "longest_run": "The learned potentials MACE-MPA-0, PET-MAD, PET-OMat and PET-OMATPES, relaxation in each (41 atoms): 91 s on 4 vCPUs (Intel Xeon)", "time_is_shared_with": ["PET-OMATPES", "MACE-MPA-0"]}, {"method": "PET-OMATPES (a learned potential that was trained on r²SCAN), at its own relaxed structure and not DFT's", "program": "UPET 0.3.1; MACE 0.3.16; ASE 3.30", "calculation": "a look by learned potentials", "notes": ["If its parts are held together only weakly, the volume can be far off, since the energy then changes little with the gaps between them and no potential has dispersion."], "values": {"volume": 26.09}, "minus_measured": {"volume": 1.15}, "vCPU_hours": 0.32, "longest_run": "The learned potentials MACE-MPA-0, PET-MAD, PET-OMat and PET-OMATPES, relaxation in each (41 atoms): 91 s on 4 vCPUs (Intel Xeon)", "time_is_shared_with": ["PET-MAD", "MACE-MPA-0"]}], "the local density approximation": [{"method": "LDA", "program": "our DFT code", "values": {"volume": 23.22, "a": 3.767, "c": 17.009}, "minus_measured": {"volume": -1.72, "a": -0.086, "c": -0.449}, "volume_above_measured_percent": -6.9, "vCPU_hours": 0.024, "longest_run": "Our DFT code, LDA relaxation (3 atoms, 108 k-points, 7 steps): 8 s on 4 vCPUs (AMD EPYC)"}], "GGAs": [{"method": "AM05", "program": "VASP 6.6.1", "caution": "Some of these results are doubtful; see the notes after them.", "values": {"volume": 40.81}, "minus_measured": {"volume": 15.87}, "volume_above_measured_percent": 63.6}, {"method": "BLYP", "program": "our DFT code", "caution": "Some of these results are doubtful; see the notes after them.", "values": {"volume": 48.98}, "minus_measured": {"volume": 24.04}, "volume_above_measured_percent": 96.4, "vCPU_hours": 0.053, "longest_run": "Our DFT code, BLYP relaxation, unconverged (3 atoms, 108 k-points, 30 steps): 30 s on 4 vCPUs (AMD EPYC)"}, {"method": "PBE", "program": "VASP 6.6.1", "values": {"volume": 29.61, "a": 3.906, "c": 20.175}, "minus_measured": {"volume": 4.67, "a": 0.053, "c": 2.717}, "volume_above_measured_percent": 18.7}, {"method": "PBE", "program": "our DFT code", "values": {"volume": 29.7, "a": 3.908, "c": 20.217}, "minus_measured": {"volume": 4.76, "a": 0.055, "c": 2.759}, "volume_above_measured_percent": 19.1, "vCPU_hours": 0.02, "longest_run": "Our DFT code, PBE single point (3 atoms, 108 k-points, spin-polarised): 5 s on 4 vCPUs (Intel Xeon)"}, {"method": "PBEsol", "program": "our DFT code", "values": {"volume": 26.33, "a": 3.82, "c": 18.748}, "minus_measured": {"volume": 1.39, "a": -0.033, "c": 1.29}, "volume_above_measured_percent": 5.6, "vCPU_hours": 0.024, "longest_run": "Our DFT code, PBEsol relaxation (3 atoms, 108 k-points, 9 steps): 10 s on 4 vCPUs (AMD EPYC)"}, {"method": "PBEsol", "program": "VASP 6.6.1", "values": {"volume": 26.32, "a": 3.819, "c": 18.755}, "minus_measured": {"volume": 1.38, "a": -0.034, "c": 1.297}, "volume_above_measured_percent": 5.5}, {"method": "revPBE", "program": "our DFT code", "caution": "Some of these results are doubtful; see the notes after them.", "values": {"volume": 36.04, "a": 3.966, "c": 23.817}, "minus_measured": {"volume": 11.1, "a": 0.113, "c": 6.359}, "volume_above_measured_percent": 44.5, "vCPU_hours": 0.046, "longest_run": "Our DFT code, revPBE relaxation (3 atoms, 108 k-points, 21 steps): 26 s on 4 vCPUs (AMD EPYC)"}, {"method": "RPBE", "program": "our DFT code", "caution": "Some of these results are doubtful; see the notes after them.", "values": {"volume": 33.12, "a": 3.985, "c": 21.679}, "minus_measured": {"volume": 8.18, "a": 0.132, "c": 4.221}, "volume_above_measured_percent": 32.8, "vCPU_hours": 0.028, "longest_run": "Our DFT code, RPBE relaxation (3 atoms, 108 k-points, 13 steps): 12 s on 4 vCPUs (AMD EPYC)"}], "GGAs with dispersion forces": [{"method": "BEEF-vdW", "program": "VASP 6.6.1", "values": {"volume": 27.49, "a": 3.937, "c": 18.437}, "minus_measured": {"volume": 2.55, "a": 0.084, "c": 0.979}, "volume_above_measured_percent": 10.2}, {"method": "optB86b-vdW", "program": "VASP 6.6.1", "values": {"volume": 24.88, "a": 3.842, "c": 17.514}, "minus_measured": {"volume": -0.06, "a": -0.011, "c": 0.056}, "volume_above_measured_percent": -0.2}, {"method": "optB88-vdW", "program": "VASP 6.6.1", "values": {"volume": 25.13, "a": 3.867, "c": 17.469}, "minus_measured": {"volume": 0.19, "a": 0.014, "c": 0.011}, "volume_above_measured_percent": 0.8}, {"method": "PBE+D3", "program": "our DFT code", "values": {"volume": 25.15, "a": 3.856, "c": 17.578}, "minus_measured": {"volume": 0.21, "a": 0.003, "c": 0.12}, "volume_above_measured_percent": 0.9, "vCPU_hours": 0.014, "longest_run": "Our DFT code, PBE+D3 relaxation (3 atoms, 108 k-points, 8 steps): 4 s on 4 vCPUs (Intel Xeon)"}, {"method": "rev-vdW-DF2", "program": "VASP 6.6.1", "values": {"volume": 25.03, "a": 3.852, "c": 17.533}, "minus_measured": {"volume": 0.09, "a": -0.001, "c": 0.075}, "volume_above_measured_percent": 0.4}, {"method": "revPBE+D3", "program": "our DFT code", "values": {"volume": 24.79, "a": 3.854, "c": 17.342}, "minus_measured": {"volume": -0.15, "a": 0.001, "c": -0.116}, "volume_above_measured_percent": -0.6, "vCPU_hours": 0.029, "longest_run": "Our DFT code, revPBE+D3 relaxation (3 atoms, 500 k-points, 6 steps): 10 s on 4 vCPUs (AMD EPYC)"}, {"method": "rVV10", "program": "VASP 6.6.1", "values": {"volume": 25.22, "a": 3.894, "c": 17.291}, "minus_measured": {"volume": 0.28, "a": 0.041, "c": -0.167}, "volume_above_measured_percent": 1.1}, {"method": "vdW-DF-cx", "program": "VASP 6.6.1", "values": {"volume": 25.09, "a": 3.822, "c": 17.851}, "minus_measured": {"volume": 0.15, "a": -0.031, "c": 0.393}, "volume_above_measured_percent": 0.6}, {"method": "vdW-DF2", "program": "VASP 6.6.1", "values": {"volume": 27.26, "a": 3.991, "c": 17.788}, "minus_measured": {"volume": 2.32, "a": 0.138, "c": 0.33}, "volume_above_measured_percent": 9.3}, {"method": "vdW-DF3-opt2", "program": "VASP 6.6.1", "values": {"volume": 24.66, "a": 3.841, "c": 17.369}, "minus_measured": {"volume": -0.28, "a": -0.012, "c": -0.089}, "volume_above_measured_percent": -1.1}], "meta-GGAs": [{"method": "LAK", "program": "VASP 6.6.1", "values": {"volume": 25.93, "a": 3.929, "c": 17.46}, "minus_measured": {"volume": 0.99, "a": 0.076, "c": 0.002}, "volume_above_measured_percent": 4.0}, {"method": "MS2", "program": "VASP 6.6.1", "values": {"volume": 26.73, "a": 3.847, "c": 18.774}, "minus_measured": {"volume": 1.79, "a": -0.006, "c": 1.316}, "volume_above_measured_percent": 7.2}, {"method": "revTPSS", "program": "VASP 6.6.1", "caution": "Some of these results are doubtful; see the notes after them.", "values": {"volume": 31.77, "a": 3.866, "c": 22.094}, "minus_measured": {"volume": 6.83, "a": 0.013, "c": 4.636}, "volume_above_measured_percent": 27.4}, {"method": "r²SCAN", "program": "our DFT code", "values": {"volume": 26.14, "a": 3.86, "c": 18.235}, "minus_measured": {"volume": 1.2, "a": 0.007, "c": 0.777}, "volume_above_measured_percent": 4.8, "vCPU_hours": 0.034, "longest_run": "Our DFT code, r²SCAN relaxation (3 atoms, 108 k-points, 7 steps): 13 s on 4 vCPUs (AMD EPYC)"}, {"method": "r²SCAN", "program": "VASP 6.6.1", "values": {"volume": 26.08, "a": 3.858, "c": 18.213}, "minus_measured": {"volume": 1.14, "a": 0.005, "c": 0.755}, "volume_above_measured_percent": 4.6}, {"method": "r²SCAN", "program": "ABINIT 10.8.3", "values": {"volume": 26.42, "a": 3.864, "c": 18.392}, "minus_measured": {"volume": 1.48, "a": 0.011, "c": 0.934}, "volume_above_measured_percent": 5.9}, {"method": "r²SCAN+D3", "program": "our DFT code", "values": {"volume": 24.83, "a": 3.84, "c": 17.501}, "minus_measured": {"volume": -0.11, "a": -0.013, "c": 0.043}, "volume_above_measured_percent": -0.4, "vCPU_hours": 0.041, "longest_run": "Our DFT code, r²SCAN+D3 relaxation (3 atoms, 108 k-points, 9 steps): 15 s on 4 vCPUs (AMD EPYC)"}, {"method": "r²SCAN+D4", "program": "our DFT code", "values": {"volume": 25.09, "a": 3.845, "c": 17.636}, "minus_measured": {"volume": 0.15, "a": -0.008, "c": 0.178}, "volume_above_measured_percent": 0.6, "vCPU_hours": 0.033, "longest_run": "Our DFT code, r²SCAN+D4 relaxation (3 atoms, 108 k-points, 9 steps): 14 s on 4 vCPUs (AMD EPYC)"}, {"method": "r²SCAN+rVV10", "program": "our DFT code", "values": {"volume": 24.67, "a": 3.833, "c": 17.451}, "minus_measured": {"volume": -0.27, "a": -0.02, "c": -0.007}, "volume_above_measured_percent": -1.1, "vCPU_hours": 0.073, "longest_run": "Our DFT code, r²SCAN+rVV10 relaxation (3 atoms, 108 k-points, 9 steps): 33 s on 4 vCPUs (AMD EPYC)"}, {"method": "r²SCAN-L", "program": "VASP 6.6.1", "values": {"volume": 25.75, "a": 3.863, "c": 17.937}, "minus_measured": {"volume": 0.81, "a": 0.01, "c": 0.479}, "volume_above_measured_percent": 3.3}, {"method": "SCAN", "program": "VASP 6.6.1", "values": {"volume": 25.79, "a": 3.846, "c": 18.118}, "minus_measured": {"volume": 0.85, "a": -0.007, "c": 0.66}, "volume_above_measured_percent": 3.4}], "hybrid functionals": [{"method": "B3LYP", "program": "our DFT code", "caution": "Some of these results are doubtful; see the notes after them.", "values": {"volume": 40.06}, "minus_measured": {"volume": 15.12}, "volume_above_measured_percent": 60.6, "vCPU_hours": 0.71, "longest_run": "Our DFT code, B3LYP relaxation (3 atoms, 32 k-points, 19 steps): 2.1 min on 16 vCPUs (AMD EPYC)"}, {"method": "HSE06", "program": "our DFT code", "values": {"volume": 29.19, "a": 3.886, "c": 20.092}, "minus_measured": {"volume": 4.25, "a": 0.033, "c": 2.634}, "volume_above_measured_percent": 17.0, "vCPU_hours": 0.28, "longest_run": "Our DFT code, HSE06 relaxation (3 atoms, 32 k-points, 12 steps): 34 s on 16 vCPUs (AMD EPYC)"}, {"method": "HSE06", "program": "VASP 6.6.1", "values": {"volume": 28.45, "a": 3.881, "c": 19.63}, "minus_measured": {"volume": 3.51, "a": 0.028, "c": 2.172}, "volume_above_measured_percent": 14.1}, {"method": "HSE06+D3", "program": "our DFT code", "values": {"volume": 24.37, "a": 3.834, "c": 17.233}, "minus_measured": {"volume": -0.57, "a": -0.019, "c": -0.225}, "volume_above_measured_percent": -2.3, "vCPU_hours": 0.32, "longest_run": "Our DFT code, HSE06+D3 relaxation (3 atoms, 49 k-points, 6 steps): 47 s on 16 vCPUs (AMD EPYC)"}, {"method": "HSEsol", "program": "our DFT code", "values": {"volume": 26.68, "a": 3.825, "c": 18.95}, "minus_measured": {"volume": 1.74, "a": -0.028, "c": 1.492}, "volume_above_measured_percent": 7.0, "vCPU_hours": 0.29, "longest_run": "Our DFT code, HSEsol relaxation (3 atoms, 32 k-points, 9 steps): 51 s on 16 vCPUs (AMD EPYC)"}, {"method": "PBE0", "program": "our DFT code", "values": {"volume": 29.13, "a": 3.882, "c": 20.088}, "minus_measured": {"volume": 4.19, "a": 0.029, "c": 2.63}, "volume_above_measured_percent": 16.8, "vCPU_hours": 0.47, "longest_run": "Our DFT code, PBE0 relaxation (3 atoms, 32 k-points, 12 steps): 79 s on 16 vCPUs (AMD EPYC)"}, {"method": "r²SCAN0", "program": "our DFT code", "values": {"volume": 26.23, "a": 3.857, "c": 18.327}, "minus_measured": {"volume": 1.29, "a": 0.004, "c": 0.869}, "volume_above_measured_percent": 5.2, "vCPU_hours": 0.15, "longest_run": "Our DFT code, r²SCAN0 relaxation (3 atoms, 32 k-points, 6 steps): 14 s on 16 vCPUs (AMD EPYC)"}, {"method": "r²SCANh", "program": "our DFT code", "values": {"volume": 26.33, "a": 3.86, "c": 18.366}, "minus_measured": {"volume": 1.39, "a": 0.007, "c": 0.908}, "volume_above_measured_percent": 5.6, "vCPU_hours": 0.23, "longest_run": "Our DFT code, r²SCANh relaxation (3 atoms, 32 k-points, 7 steps): 35 s on 16 vCPUs (Intel Xeon)"}]}, "without_a_value": [{"methods": ["OFR2 in VASP"], "why": "Our set-up doesn't run it."}], "notes_on_the_results": {"notes_on_several_methods": [{"methods": ["AM05", "BLYP", "revPBE", "RPBE", "revTPSS", "B3LYP"], "note": "Its relaxation moved far from the starting structure, so its bonding may differ from the real crystal's."}, {"methods": ["AM05", "BLYP", "revPBE", "RPBE", "revTPSS", "B3LYP"], "note": "Its layers, chains or molecules are all but unbound in this functional, so its volume probably depends on where the relaxation stopped."}]}}